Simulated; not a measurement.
{"formula": "BiCuOSe", "space_group": "P4/nmm", "property": "thermal conductivity of the lattice", "units": {"thermal conductivity of the lattice": "W/(m K)"}, "notes": ["Defects scatter too, so a real sample's value tends to lie below a perfect crystal's.", "The starting structure is a calculated one from the Materials Project, with 8 atoms in the primitive cell.", "A method without structure_from relaxed the crystal itself. Its time sums all of its runs on this crystal, with any search of magnetic orders. A method with structure_from starts from that ground state, whose runs its time leaves out, and so does one with relaxed_again_from, which then relaxes the crystal by its own method. Runs on elements and free atoms, which many crystals share, are mostly left out too. Machines differ, so like runs' times can differ severalfold. K-points are counted before symmetry."], "measured": [{"quantity": "thermal conductivity of the lattice", "value": 1.3, "conditions": "perpendicular to the pressing direction, at room temperature, by the laser flash method, on a polycrystal", "source": "Novitskii et al., arXiv:2104.10509, 2021"}], "calculated": {"other methods": [{"method": "Slack's formula on r²SCAN's elastic constants, at 300 K", "program": "dft", "structure_from": "r²SCAN", "calculation": "Christoffel's equation for sound", "qualified_as": {"thermal conductivity of the lattice": "a mean over directions"}, "notes": ["This is Slack's formula, with a Grüneisen parameter that is only guessed from Poisson's ratio. No scattering of phonons was calculated, and it is often over twofold off."], "values": {"thermal conductivity of the lattice": 2.38}, "minus_measured": {"thermal conductivity of the lattice": 1.08}, "vCPU_hours": 0.57, "longest_run": "r²SCAN relaxation in a fixed cell for the elastic constants (8 atoms, 384 k-points, 5 steps): 48 s on 16 vCPUs (Intel Xeon)"}]}}